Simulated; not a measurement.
{"formula": "CdSe", "space_group": "P6_3mc", "property": "heat capacity and entropy", "units": {"heat capacity": "J/(K·mol of atoms)"}, "notes": ["A measured heat capacity is at constant pressure, and so tends to lie above one at constant volume. It also includes any share of the spins and of the conduction electrons.", "The starting structure is a measured one from the Crystallography Open Database, with 4 atoms in the primitive cell.", "A method without structure_from relaxed the crystal itself. Its time sums all of its runs on this crystal, with any search of magnetic orders. A method with structure_from starts from that ground state, whose runs its time leaves out, and so does one with relaxed_again_from, which then relaxes the crystal by its own method. Runs on elements and free atoms, which many crystals share, are mostly left out too. Machines differ, so like runs' times can differ severalfold. K-points are counted before symmetry."], "measured": [{"quantity": "heat capacity", "value": 24.7, "conditions": "at 298 K", "source": "quoted by Naydenov and Pritula, arXiv:2312.01095, 2023"}], "calculated": {"learned potentials": [{"method": "PET-MAD, harmonic, at constant volume, on a structure that the potential relaxed and DFT didn't, at 298 K", "program": "the learned potential PET-MAD", "relaxed_again_from": "r²SCAN+rVV10", "calculation": "harmonic phonons in a learned potential", "values": {"heat capacity": 24.1}, "minus_measured": {"heat capacity": -0.6}, "vCPU_hours": 0.039, "longest_run": "phonopy, phonon spectrum and thermal properties from given force constants (4 atoms): 2 s on 4 vCPUs (AMD EPYC)"}, {"method": "PET-MAD, quasi-harmonic to first order, at constant pressure, on a structure that the potential relaxed and DFT didn't, at 300 K", "program": "the learned potential PET-MAD", "relaxed_again_from": "r²SCAN+rVV10", "calculation": "quasi-harmonic phonons in a learned potential", "values": {"heat capacity": 24.3}, "minus_measured": {"heat capacity": -0.4}, "vCPU_hours": 0.11, "longest_run": "The learned potential PET-MAD, relaxation, and quasi-harmonic phonons in supercells (4-atom unit cell): 91 s on 4 vCPUs (AMD EPYC)"}, {"method": "PET-OMAD, harmonic, at constant volume, on a structure that the potential relaxed and DFT didn't, at 298 K", "program": "the learned potential PET-OMAD", "relaxed_again_from": "r²SCAN+rVV10", "calculation": "harmonic phonons in a learned potential", "values": {"heat capacity": 24.1}, "minus_measured": {"heat capacity": -0.6}, "vCPU_hours": 0.03, "longest_run": "phonopy, phonon spectrum and thermal properties from given force constants (4 atoms): 2 s on 4 vCPUs (AMD EPYC)"}, {"method": "PET-OMAD, quasi-harmonic to first order, at constant pressure, on a structure that the potential relaxed and DFT didn't, at 300 K", "program": "the learned potential PET-OMAD", "relaxed_again_from": "r²SCAN+rVV10", "calculation": "quasi-harmonic phonons in a learned potential", "values": {"heat capacity": 24.1}, "minus_measured": {"heat capacity": -0.6}, "vCPU_hours": 0.086, "longest_run": "The learned potential PET-OMAD, relaxation, and quasi-harmonic phonons in supercells (4-atom unit cell): 69 s on 4 vCPUs (AMD EPYC)"}, {"method": "PET-OMat, harmonic, at constant volume, on a structure that the potential relaxed and DFT didn't, at 298 K", "program": "the learned potential PET-OMat", "relaxed_again_from": "r²SCAN+rVV10", "calculation": "harmonic phonons in a learned potential", "values": {"heat capacity": 24.2}, "minus_measured": {"heat capacity": -0.5}, "vCPU_hours": 0.028, "longest_run": "phonopy, phonon spectrum and thermal properties from given force constants (4 atoms): 2 s on 4 vCPUs (AMD EPYC)"}, {"method": "PET-OMat, quasi-harmonic to first order, at constant pressure, on a structure that the potential relaxed and DFT didn't, at 300 K", "program": "the learned potential PET-OMat", "relaxed_again_from": "r²SCAN+rVV10", "calculation": "quasi-harmonic phonons in a learned potential", "values": {"heat capacity": 24.4}, "minus_measured": {"heat capacity": -0.3}, "vCPU_hours": 0.081, "longest_run": "The learned potential PET-OMat, relaxation, and quasi-harmonic phonons in supercells (4-atom unit cell): 64 s on 4 vCPUs (AMD EPYC)"}], "GGAs": [{"method": "PBEsol, harmonic, at constant volume, at 298 K, on the crystal relaxed again in that", "program": "dft", "relaxed_again_from": "r²SCAN+rVV10", "calculation": "harmonic phonons", "values": {"heat capacity": 24.1}, "minus_measured": {"heat capacity": -0.6}, "vCPU_hours": 6.0, "longest_run": "PBEsol single point (24 atoms, 108 k-points): 3.9 min on 16 vCPUs (Intel Xeon)"}, {"method": "PBEsol, quasi-harmonic to first order, at constant pressure, with the electrons' part, if any, at 300 K, on the crystal relaxed again in that", "program": "The DFT code; the learned potential PET-OMAD; the learned potential PET-MAD; the learned potential PET-OMat", "relaxed_again_from": "r²SCAN+rVV10", "calculation": "quasi-harmonic phonons", "notes": ["Learned potentials only chose its wavevectors and screened its stability."], "values": {"heat capacity": 24.1}, "minus_measured": {"heat capacity": -0.6}, "vCPU_hours": 143, "longest_run": "PBEsol single point (24 atoms, 80 k-points): 5.4 min on 16 vCPUs (Intel Xeon)"}], "meta-GGAs": [{"method": "r²SCAN+rVV10, harmonic, at constant volume, at 298 K", "program": "dft", "structure_from": "r²SCAN+rVV10", "calculation": "harmonic phonons", "values": {"heat capacity": 24.0}, "minus_measured": {"heat capacity": -0.7}, "vCPU_hours": 10, "longest_run": "r²SCAN+rVV10 single point (16 atoms, 96 k-points): 4.6 min on 16 vCPUs (Intel Xeon)"}, {"method": "r²SCAN+rVV10, quasi-harmonic to first order, at constant pressure, with the electrons' part, if any, at 300 K", "program": "The DFT code; the learned potential PET-OMAD; the learned potential PET-MAD; the learned potential PET-OMat", "structure_from": "r²SCAN+rVV10", "calculation": "quasi-harmonic phonons", "notes": ["Learned potentials only chose its wavevectors and screened its stability."], "caution": "Some of these results are doubtful; see the notes after them.", "values": {"heat capacity": 24.1}, "minus_measured": {"heat capacity": -0.6}, "vCPU_hours": 282, "longest_run": "r²SCAN+rVV10 single point (24 atoms, 48 k-points): 11 min on 16 vCPUs (Intel Xeon)", "notes_on_the_results": {"notes": ["At 100 K these wavevectors give 0.3, which may be far off, since they stand poorly for the lowest modes."]}}]}}